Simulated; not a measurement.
{"formula": "Y2SiO5", "space_group": "C2/c", "property": "cell", "units": {"volume": "Å³ per atom", "a": "Å", "b": "Å", "c": "Å", "β": "degrees"}, "notes": ["The measured volume is a single paper's, mostly at room temperature, and other papers' can differ from it by 1 or 2%.", "A calculated cell leaves out zero-point and thermal expansion, unless its method names them.", "The starting structure is a measured one from the Crystallography Open Database, with 32 atoms in the primitive cell.", "The measured cell has been carried to the calculated one's setting, which needn't be its paper's.", "A method without structure_from relaxed the crystal itself. Its time sums all of its runs on this crystal, with any search of magnetic orders. A method with structure_from starts from that ground state, whose runs its time leaves out, and so does one with relaxed_again_from, which then relaxes the crystal by its own method. Runs on elements and free atoms, which many crystals share, are mostly left out too. Machines differ, so like runs' times can differ severalfold. K-points are counted before symmetry."], "measured": [{"quantity": "volume", "value": 13.32, "conditions": "at an unlisted temperature", "source": "Kristallografiya 15, 926, 1970; COD 1542007"}, {"quantity": "a", "value": 14.402, "conditions": "at an unlisted temperature", "source": "Kristallografiya 15, 926, 1970; COD 1542007"}, {"quantity": "b", "value": 6.721, "conditions": "at an unlisted temperature", "source": "Kristallografiya 15, 926, 1970; COD 1542007"}, {"quantity": "c", "value": 10.41, "conditions": "at an unlisted temperature", "source": "Kristallografiya 15, 926, 1970; COD 1542007"}, {"quantity": "β", "value": 122.2, "conditions": "at an unlisted temperature", "source": "Kristallografiya 15, 926, 1970; COD 1542007"}], "calculated": {"the local density approximation": [{"method": "LDA", "program": "dft", "values": {"volume": 12.78, "a": 14.306, "b": 6.607, "c": 10.235, "β": 122.3}, "minus_measured": {"volume": -0.54, "a": -0.096, "b": -0.114, "c": -0.175, "β": 0.1}, "volume_above_measured_percent": -4.1, "vCPU_hours": 0.31, "longest_run": "LDA single point (32 atoms, 30 k-points, spin-polarised): 48 s on 4 vCPUs (Intel Xeon)"}], "GGAs": [{"method": "BLYP", "program": "dft", "values": {"volume": 14.2, "a": 14.589, "b": 6.884, "c": 10.66, "β": 121.89}, "minus_measured": {"volume": 0.88, "a": 0.187, "b": 0.163, "c": 0.25, "β": -0.31}, "volume_above_measured_percent": 6.6, "vCPU_hours": 0.33, "longest_run": "BLYP single point (32 atoms, 30 k-points, spin-polarised): 50 s on 4 vCPUs (Intel Xeon)"}, {"method": "PBE", "program": "dft", "values": {"volume": 13.77, "a": 14.51, "b": 6.814, "c": 10.52, "β": 122.09}, "minus_measured": {"volume": 0.45, "a": 0.108, "b": 0.093, "c": 0.11, "β": -0.11}, "volume_above_measured_percent": 3.3, "vCPU_hours": 0.3, "longest_run": "PBE single point (32 atoms, 30 k-points, spin-polarised): 55 s on 4 vCPUs (Intel Xeon)"}, {"method": "PBEsol", "program": "dft", "values": {"volume": 13.24, "a": 14.406, "b": 6.708, "c": 10.363, "β": 122.22}, "minus_measured": {"volume": -0.08, "a": 0.004, "b": -0.013, "c": -0.047, "β": 0.02}, "volume_above_measured_percent": -0.6, "vCPU_hours": 0.24, "longest_run": "PBEsol single point (32 atoms, 30 k-points, spin-polarised): 49 s on 4 vCPUs (Intel Xeon)"}, {"method": "revPBE", "program": "dft", "values": {"volume": 14.08, "a": 14.57, "b": 6.868, "c": 10.622, "β": 122}, "minus_measured": {"volume": 0.76, "a": 0.168, "b": 0.147, "c": 0.212, "β": -0.2}, "volume_above_measured_percent": 5.7, "vCPU_hours": 0.47, "longest_run": "revPBE relaxation (32 atoms, 30 k-points, 10 steps): 69 s on 16 vCPUs (Intel Xeon)"}, {"method": "RPBE", "program": "dft", "values": {"volume": 14.2, "a": 14.589, "b": 6.886, "c": 10.66, "β": 121.95}, "minus_measured": {"volume": 0.88, "a": 0.187, "b": 0.165, "c": 0.25, "β": -0.25}, "volume_above_measured_percent": 6.6, "vCPU_hours": 0.35, "longest_run": "RPBE single point (32 atoms, 30 k-points, spin-polarised): 61 s on 4 vCPUs (Intel Xeon)"}], "GGAs with dispersion forces": [{"method": "PBE+D3", "program": "dft", "values": {"volume": 13.43, "a": 14.437, "b": 6.748, "c": 10.417, "β": 122.12}, "minus_measured": {"volume": 0.11, "a": 0.035, "b": 0.027, "c": 0.007, "β": -0.08}, "volume_above_measured_percent": 0.8, "vCPU_hours": 0.34, "longest_run": "PBE+D3 single point (32 atoms, 30 k-points, spin-polarised): 58 s on 4 vCPUs (Intel Xeon)"}, {"method": "revPBE+D3", "program": "dft", "values": {"volume": 13.41, "a": 14.432, "b": 6.743, "c": 10.415, "β": 122.11}, "minus_measured": {"volume": 0.09, "a": 0.03, "b": 0.022, "c": 0.005, "β": -0.09}, "volume_above_measured_percent": 0.7, "vCPU_hours": 0.41, "longest_run": "revPBE+D3 single point (32 atoms, 30 k-points, spin-polarised): 49 s on 4 vCPUs (Intel Xeon)"}], "meta-GGAs": [{"method": "r²SCAN", "program": "dft", "values": {"volume": 13.4, "a": 14.434, "b": 6.736, "c": 10.424, "β": 122.21}, "minus_measured": {"volume": 0.08, "a": 0.032, "b": 0.015, "c": 0.014, "β": 0.01}, "volume_above_measured_percent": 0.6, "vCPU_hours": 0.37, "longest_run": "r²SCAN single point (32 atoms, 108 k-points): 31 s on 4 vCPUs (Intel Xeon 6975P-C)"}, {"method": "r²SCAN+D3", "program": "dft", "values": {"volume": 13.24, "a": 14.4, "b": 6.701, "c": 10.378, "β": 122.22}, "minus_measured": {"volume": -0.08, "a": -0.002, "b": -0.02, "c": -0.032, "β": 0.02}, "volume_above_measured_percent": -0.7, "vCPU_hours": 0.51, "longest_run": "r²SCAN+D3 single point (32 atoms, 30 k-points, spin-polarised): 45 s on 16 vCPUs (Intel Xeon)"}, {"method": "r²SCAN+D4", "program": "dft", "values": {"volume": 13.28, "a": 14.404, "b": 6.711, "c": 10.389, "β": 122.21}, "minus_measured": {"volume": -0.04, "a": 0.002, "b": -0.01, "c": -0.021, "β": 0.01}, "volume_above_measured_percent": -0.3, "vCPU_hours": 0.45, "longest_run": "r²SCAN+D4 single point (32 atoms, 30 k-points, spin-polarised): 29 s on 16 vCPUs (AMD EPYC)"}, {"method": "r²SCAN+rVV10", "program": "dft", "values": {"volume": 13.22, "a": 14.404, "b": 6.694, "c": 10.373, "β": 122.24}, "minus_measured": {"volume": -0.1, "a": 0.002, "b": -0.027, "c": -0.037, "β": 0.04}, "volume_above_measured_percent": -0.8, "vCPU_hours": 0.46, "H100_GPU_hours": 0.0013, "longest_run": "r²SCAN+rVV10 relaxation (32 atoms, 30 k-points, 7 steps): 48 s on 16 vCPUs (AMD EPYC)"}], "hybrid functionals": [{"method": "B3LYP", "program": "dft", "values": {"volume": 13.82, "a": 14.482, "b": 6.823, "c": 10.559, "β": 122}, "minus_measured": {"volume": 0.5, "a": 0.08, "b": 0.102, "c": 0.149, "β": -0.2}, "volume_above_measured_percent": 3.8, "vCPU_hours": 3.9, "longest_run": "B3LYP relaxation (32 atoms, 12 k-points, 8 steps): 11 min on 16 vCPUs (AMD EPYC)"}, {"method": "HSE06", "program": "dft", "values": {"volume": 13.45, "a": 14.402, "b": 6.758, "c": 10.442, "β": 122.14}, "minus_measured": {"volume": 0.13, "a": 0.0, "b": 0.037, "c": 0.032, "β": -0.06}, "volume_above_measured_percent": 0.9, "vCPU_hours": 2.5, "longest_run": "HSE06 relaxation (32 atoms, 12 k-points, 7 steps): 5.9 min on 16 vCPUs (AMD EPYC)"}, {"method": "HSE06+D3", "program": "dft", "values": {"volume": 13.03, "a": 14.318, "b": 6.67, "c": 10.318, "β": 122.2}, "minus_measured": {"volume": -0.29, "a": -0.084, "b": -0.051, "c": -0.092, "β": 0.0}, "volume_above_measured_percent": -2.2, "vCPU_hours": 2.6, "longest_run": "HSE06+D3 relaxation (32 atoms, 12 k-points, 7 steps): 5.8 min on 16 vCPUs (AMD EPYC)"}, {"method": "HSEsol", "program": "dft", "values": {"volume": 13.09, "a": 14.333, "b": 6.685, "c": 10.336, "β": 122.23}, "minus_measured": {"volume": -0.23, "a": -0.069, "b": -0.036, "c": -0.074, "β": 0.03}, "volume_above_measured_percent": -1.7, "vCPU_hours": 2.4, "longest_run": "HSEsol relaxation (32 atoms, 12 k-points, 7 steps): 5.9 min on 16 vCPUs (AMD EPYC)"}, {"method": "PBE0", "program": "dft", "values": {"volume": 13.44, "a": 14.402, "b": 6.756, "c": 10.44, "β": 122.15}, "minus_measured": {"volume": 0.12, "a": 0.0, "b": 0.035, "c": 0.03, "β": -0.05}, "volume_above_measured_percent": 0.9, "vCPU_hours": 3.9, "longest_run": "PBE0 relaxation (32 atoms, 12 k-points, 7 steps): 10 min on 16 vCPUs (AMD EPYC)"}, {"method": "r²SCAN0", "program": "dft", "values": {"volume": 13.25, "a": 14.368, "b": 6.711, "c": 10.391, "β": 122.22}, "minus_measured": {"volume": -0.07, "a": -0.034, "b": -0.01, "c": -0.019, "β": 0.02}, "volume_above_measured_percent": -0.6, "vCPU_hours": 2.6, "longest_run": "r²SCAN0 relaxation (32 atoms, 12 k-points, 6 steps): 6.6 min on 16 vCPUs (Intel Xeon)"}, {"method": "r²SCANh", "program": "dft", "values": {"volume": 13.34, "a": 14.407, "b": 6.726, "c": 10.41, "β": 122.22}, "minus_measured": {"volume": 0.02, "a": 0.005, "b": 0.005, "c": 0.0, "β": 0.02}, "volume_above_measured_percent": 0.1, "vCPU_hours": 2.3, "longest_run": "r²SCANh relaxation (32 atoms, 12 k-points, 5 steps): 5.8 min on 16 vCPUs (Intel Xeon)"}]}}